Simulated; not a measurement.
{"formula": "PtSi", "space_group": "Pnma", "property": "cell", "units": {"volume": "Å³ per atom", "a": "Å", "b": "Å", "c": "Å"}, "notes": ["The measured volume is a single paper's, mostly at room temperature, and other papers' can differ from it by 1 or 2%.", "A calculated cell leaves out zero-point and thermal expansion, unless its method names them.", "The starting structure is a measured one from the Crystallography Open Database, with 8 atoms in the primitive cell.", "A method without structure_from relaxed the crystal itself. Its time sums all of its runs on this crystal, with any search of magnetic orders. A method with structure_from starts from that ground state, whose runs its time leaves out, and so does one with relaxed_again_from, which then relaxes the crystal by its own method. Runs on elements and free atoms, which many crystals share, are mostly left out too. Machines differ, so like runs' times can differ severalfold. K-points are counted before symmetry."], "measured": [{"quantity": "volume", "value": 14.79, "conditions": "at an unlisted temperature", "source": "Graeber et al., Acta Crystallographica B 29, 1991, 1973; COD 2106969"}, {"quantity": "a", "value": 5.577, "conditions": "at an unlisted temperature", "source": "Graeber et al., Acta Crystallographica B 29, 1991, 1973; COD 2106969"}, {"quantity": "b", "value": 3.587, "conditions": "at an unlisted temperature", "source": "Graeber et al., Acta Crystallographica B 29, 1991, 1973; COD 2106969"}, {"quantity": "c", "value": 5.916, "conditions": "at an unlisted temperature", "source": "Graeber et al., Acta Crystallographica B 29, 1991, 1973; COD 2106969"}], "calculated": {"learned potentials": [{"method": "MACE-MPA-0 (a learned potential that was trained on PBE), at its own relaxed structure and not DFT's", "program": "UPET 0.3.1; MACE 0.3.16; ASE 3.30", "calculation": "a look by learned potentials", "values": {"volume": 15.18}, "minus_measured": {"volume": 0.39}, "vCPU_hours": 0.3, "longest_run": "The learned potentials MACE-MPA-0, PET-MAD, PET-OMat and PET-OMATPES, relaxation in each (22 atoms): 38 s on 4 vCPUs (AMD EPYC)", "time_is_shared_with": ["PET-MAD", "PET-OMATPES", "PET-OMat"]}, {"method": "PET-MAD (a learned potential that was trained on r²SCAN), at its own relaxed structure and not DFT's", "program": "UPET 0.3.1; MACE 0.3.16; ASE 3.30", "calculation": "a look by learned potentials", "values": {"volume": 15.16}, "minus_measured": {"volume": 0.37}, "vCPU_hours": 0.3, "longest_run": "The learned potentials MACE-MPA-0, PET-MAD, PET-OMat and PET-OMATPES, relaxation in each (22 atoms): 38 s on 4 vCPUs (AMD EPYC)", "time_is_shared_with": ["PET-OMATPES", "PET-OMat", "MACE-MPA-0"]}, {"method": "PET-OMat (a learned potential that was trained on PBE), at its own relaxed structure and not DFT's", "program": "UPET 0.3.1; MACE 0.3.16; ASE 3.30", "calculation": "a look by learned potentials", "values": {"volume": 15.31}, "minus_measured": {"volume": 0.52}, "vCPU_hours": 0.3, "longest_run": "The learned potentials MACE-MPA-0, PET-MAD, PET-OMat and PET-OMATPES, relaxation in each (22 atoms): 38 s on 4 vCPUs (AMD EPYC)", "time_is_shared_with": ["PET-MAD", "PET-OMATPES", "MACE-MPA-0"]}, {"method": "PET-OMATPES (a learned potential that was trained on r²SCAN), at its own relaxed structure and not DFT's", "program": "UPET 0.3.1; MACE 0.3.16; ASE 3.30", "calculation": "a look by learned potentials", "values": {"volume": 15.07}, "minus_measured": {"volume": 0.28}, "vCPU_hours": 0.3, "longest_run": "The learned potentials MACE-MPA-0, PET-MAD, PET-OMat and PET-OMATPES, relaxation in each (22 atoms): 38 s on 4 vCPUs (AMD EPYC)", "time_is_shared_with": ["PET-MAD", "PET-OMat", "MACE-MPA-0"]}], "the local density approximation": [{"method": "LDA", "program": "our DFT code", "values": {"volume": 14.65, "a": 5.547, "b": 3.594, "c": 5.877}, "minus_measured": {"volume": -0.14, "a": -0.03, "b": 0.007, "c": -0.039}, "volume_above_measured_percent": -1.0, "vCPU_hours": 0.12, "longest_run": "Our DFT code, LDA single point with band energies (8 atoms, 400 k-points, bands at 307 k-points): 18 s on 4 vCPUs (Intel Xeon)"}], "GGAs": [{"method": "AM05", "program": "VASP 6.6.1", "values": {"volume": 14.78, "a": 5.571, "b": 3.591, "c": 5.91}, "minus_measured": {"volume": -0.01, "a": -0.006, "b": 0.004, "c": -0.006}, "volume_above_measured_percent": -0.1}, {"method": "BLYP", "program": "our DFT code", "values": {"volume": 16.48, "a": 5.874, "b": 3.696, "c": 6.073}, "minus_measured": {"volume": 1.69, "a": 0.297, "b": 0.109, "c": 0.157}, "volume_above_measured_percent": 11.4, "vCPU_hours": 0.16, "longest_run": "Our DFT code, BLYP relaxation (8 atoms, 320 k-points, 8 steps): 18 s on 4 vCPUs (Intel Xeon)"}, {"method": "PBE", "program": "VASP 6.6.1", "values": {"volume": 15.39, "a": 5.663, "b": 3.628, "c": 5.99}, "minus_measured": {"volume": 0.6, "a": 0.086, "b": 0.041, "c": 0.074}, "volume_above_measured_percent": 4.0}, {"method": "PBE", "program": "our DFT code", "values": {"volume": 15.38, "a": 5.657, "b": 3.634, "c": 5.986}, "minus_measured": {"volume": 0.59, "a": 0.08, "b": 0.047, "c": 0.07}, "volume_above_measured_percent": 4.0, "vCPU_hours": 0.13, "longest_run": "Our DFT code, PBE relaxation (8 atoms, 320 k-points, 7 steps): 30 s on 4 vCPUs (Intel Xeon)"}, {"method": "PBEsol", "program": "our DFT code", "values": {"volume": 14.89, "a": 5.573, "b": 3.61, "c": 5.92}, "minus_measured": {"volume": 0.1, "a": -0.004, "b": 0.023, "c": 0.004}, "volume_above_measured_percent": 0.7, "vCPU_hours": 0.079, "longest_run": "Our DFT code, PBEsol relaxation (8 atoms, 320 k-points, 7 steps): 15 s on 4 vCPUs (Intel Xeon)"}, {"method": "PBEsol", "program": "VASP 6.6.1", "values": {"volume": 14.9, "a": 5.588, "b": 3.603, "c": 5.92}, "minus_measured": {"volume": 0.11, "a": 0.011, "b": 0.016, "c": 0.004}, "volume_above_measured_percent": 0.7}, {"method": "revPBE", "program": "our DFT code", "values": {"volume": 15.55, "a": 5.675, "b": 3.646, "c": 6.012}, "minus_measured": {"volume": 0.76, "a": 0.098, "b": 0.059, "c": 0.096}, "volume_above_measured_percent": 5.1, "vCPU_hours": 0.11, "longest_run": "Our DFT code, revPBE single point with band energies (8 atoms, 350 k-points, bands at 307 k-points): 17 s on 4 vCPUs (Intel Xeon)"}, {"method": "RPBE", "program": "our DFT code", "values": {"volume": 15.62, "a": 5.684, "b": 3.65, "c": 6.021}, "minus_measured": {"volume": 0.83, "a": 0.107, "b": 0.063, "c": 0.105}, "volume_above_measured_percent": 5.6, "vCPU_hours": 0.12, "longest_run": "Our DFT code, RPBE single point (8 atoms, 672 k-points): 20 s on 4 vCPUs (Intel Xeon)"}], "GGAs with dispersion forces": [{"method": "BEEF-vdW", "program": "VASP 6.6.1", "values": {"volume": 15.51, "a": 5.693, "b": 3.616, "c": 6.029}, "minus_measured": {"volume": 0.72, "a": 0.116, "b": 0.029, "c": 0.113}, "volume_above_measured_percent": 4.9}, {"method": "optB86b-vdW", "program": "VASP 6.6.1", "values": {"volume": 15.23, "a": 5.649, "b": 3.619, "c": 5.961}, "minus_measured": {"volume": 0.44, "a": 0.072, "b": 0.032, "c": 0.045}, "volume_above_measured_percent": 3.0}, {"method": "optB88-vdW", "program": "VASP 6.6.1", "values": {"volume": 15.58, "a": 5.709, "b": 3.642, "c": 5.995}, "minus_measured": {"volume": 0.79, "a": 0.132, "b": 0.055, "c": 0.079}, "volume_above_measured_percent": 5.3}, {"method": "PBE+D3", "program": "our DFT code", "values": {"volume": 14.86, "a": 5.582, "b": 3.591, "c": 5.932}, "minus_measured": {"volume": 0.07, "a": 0.005, "b": 0.004, "c": 0.016}, "volume_above_measured_percent": 0.5, "vCPU_hours": 0.097, "longest_run": "Our DFT code, PBE+D3 single point (8 atoms, 756 k-points): 19 s on 4 vCPUs (Intel Xeon)"}, {"method": "rev-vdW-DF2", "program": "VASP 6.6.1", "values": {"volume": 15.26, "a": 5.654, "b": 3.622, "c": 5.963}, "minus_measured": {"volume": 0.47, "a": 0.077, "b": 0.035, "c": 0.047}, "volume_above_measured_percent": 3.2}, {"method": "revPBE+D3", "program": "our DFT code", "values": {"volume": 14.56, "a": 5.541, "b": 3.564, "c": 5.899}, "minus_measured": {"volume": -0.23, "a": -0.036, "b": -0.023, "c": -0.017}, "volume_above_measured_percent": -1.6, "vCPU_hours": 0.12, "longest_run": "Our DFT code, revPBE+D3 single point (8 atoms, 720 k-points): 18 s on 4 vCPUs (Intel Xeon)"}, {"method": "rVV10", "program": "VASP 6.6.1", "values": {"volume": 15.91, "a": 5.734, "b": 3.659, "c": 6.065}, "minus_measured": {"volume": 1.12, "a": 0.157, "b": 0.072, "c": 0.149}, "volume_above_measured_percent": 7.5}, {"method": "vdW-DF-cx", "program": "VASP 6.6.1", "values": {"volume": 15.04, "a": 5.617, "b": 3.608, "c": 5.936}, "minus_measured": {"volume": 0.25, "a": 0.04, "b": 0.021, "c": 0.02}, "volume_above_measured_percent": 1.7}, {"method": "vdW-DF2", "program": "VASP 6.6.1", "values": {"volume": 17.23, "a": 6.052, "b": 3.715, "c": 6.13}, "minus_measured": {"volume": 2.44, "a": 0.475, "b": 0.128, "c": 0.214}, "volume_above_measured_percent": 16.4}, {"method": "vdW-DF3-opt2", "program": "VASP 6.6.1", "values": {"volume": 15.22, "a": 5.648, "b": 3.619, "c": 5.957}, "minus_measured": {"volume": 0.43, "a": 0.071, "b": 0.032, "c": 0.041}, "volume_above_measured_percent": 2.9}], "meta-GGAs": [{"method": "LAK", "program": "VASP 6.6.1", "values": {"volume": 15.44, "a": 5.702, "b": 3.606, "c": 6.008}, "minus_measured": {"volume": 0.65, "a": 0.125, "b": 0.019, "c": 0.092}, "volume_above_measured_percent": 4.4}, {"method": "MS2", "program": "VASP 6.6.1", "values": {"volume": 14.83, "a": 5.575, "b": 3.602, "c": 5.906}, "minus_measured": {"volume": 0.04, "a": -0.002, "b": 0.015, "c": -0.01}, "volume_above_measured_percent": 0.2}, {"method": "OFR2", "program": "VASP 6.6.1", "values": {"volume": 14.99, "a": 5.614, "b": 3.603, "c": 5.928}, "minus_measured": {"volume": 0.2, "a": 0.037, "b": 0.016, "c": 0.012}, "volume_above_measured_percent": 1.3}, {"method": "revTPSS", "program": "VASP 6.6.1", "values": {"volume": 14.81, "a": 5.575, "b": 3.587, "c": 5.923}, "minus_measured": {"volume": 0.02, "a": -0.002, "b": 0.0, "c": 0.007}, "volume_above_measured_percent": 0.1}, {"method": "r²SCAN", "program": "our DFT code", "values": {"volume": 15.08, "a": 5.616, "b": 3.61, "c": 5.95}, "minus_measured": {"volume": 0.29, "a": 0.039, "b": 0.023, "c": 0.034}, "volume_above_measured_percent": 1.9, "vCPU_hours": 0.25, "longest_run": "Our DFT code, r²SCAN single point (8 atoms, 280 k-points, spin-polarised, light settings): 14 s on 4 vCPUs (Intel Xeon)"}, {"method": "r²SCAN", "program": "VASP 6.6.1", "values": {"volume": 15.08, "a": 5.625, "b": 3.603, "c": 5.95}, "minus_measured": {"volume": 0.29, "a": 0.048, "b": 0.016, "c": 0.034}, "volume_above_measured_percent": 1.9}, {"method": "r²SCAN", "program": "ABINIT 10.8.3", "values": {"volume": 15.11, "a": 5.635, "b": 3.604, "c": 5.953}, "minus_measured": {"volume": 0.32, "a": 0.058, "b": 0.017, "c": 0.037}, "volume_above_measured_percent": 2.2}, {"method": "r²SCAN+D3", "program": "our DFT code", "values": {"volume": 14.85, "a": 5.583, "b": 3.591, "c": 5.924}, "minus_measured": {"volume": 0.06, "a": 0.006, "b": 0.004, "c": 0.008}, "volume_above_measured_percent": 0.4, "vCPU_hours": 0.18, "longest_run": "Our DFT code, r²SCAN+D3 single point (8 atoms, 756 k-points): 16 s on 4 vCPUs (Intel Xeon)"}, {"method": "r²SCAN+D4", "program": "our DFT code", "values": {"volume": 14.94, "a": 5.596, "b": 3.598, "c": 5.934}, "minus_measured": {"volume": 0.15, "a": 0.019, "b": 0.011, "c": 0.018}, "volume_above_measured_percent": 1.0, "vCPU_hours": 0.22, "longest_run": "Our DFT code, r²SCAN+D4 relaxation (8 atoms, 320 k-points, 6 steps): 15 s on 16 vCPUs (Intel Xeon)"}, {"method": "r²SCAN+rVV10", "program": "our DFT code", "values": {"volume": 14.95, "a": 5.596, "b": 3.601, "c": 5.935}, "minus_measured": {"volume": 0.16, "a": 0.019, "b": 0.014, "c": 0.019}, "volume_above_measured_percent": 1.1, "vCPU_hours": 0.22, "longest_run": "Our DFT code, r²SCAN+rVV10 single point (8 atoms, 756 k-points): 21 s on 4 vCPUs (Intel Xeon)"}, {"method": "r²SCAN-L", "program": "VASP 6.6.1", "values": {"volume": 15.39, "a": 5.687, "b": 3.617, "c": 5.987}, "minus_measured": {"volume": 0.6, "a": 0.11, "b": 0.03, "c": 0.071}, "volume_above_measured_percent": 4.1}, {"method": "SCAN", "program": "VASP 6.6.1", "values": {"volume": 14.77, "a": 5.58, "b": 3.603, "c": 5.879}, "minus_measured": {"volume": -0.02, "a": 0.003, "b": 0.016, "c": -0.037}, "volume_above_measured_percent": -0.1}], "hybrid functionals": [{"method": "B3LYP", "program": "our DFT code", "values": {"volume": 15.81, "a": 5.789, "b": 3.625, "c": 6.029}, "minus_measured": {"volume": 1.02, "a": 0.212, "b": 0.038, "c": 0.113}, "volume_above_measured_percent": 6.9, "vCPU_hours": 1.9, "longest_run": "Our DFT code, B3LYP relaxation (8 atoms, 108 k-points, 7 steps): 3.2 min on 16 vCPUs (Intel Xeon)"}, {"method": "HSE06", "program": "our DFT code", "values": {"volume": 14.94, "a": 5.625, "b": 3.567, "c": 5.955}, "minus_measured": {"volume": 0.15, "a": 0.048, "b": -0.02, "c": 0.039}, "volume_above_measured_percent": 1.0, "vCPU_hours": 1.1, "longest_run": "Our DFT code, HSE06 relaxation (8 atoms, 108 k-points, 4 steps): 76 s on 16 vCPUs (AMD EPYC)"}, {"method": "HSE06", "program": "VASP 6.6.1", "values": {"volume": 14.92, "a": 5.774, "b": 3.431, "c": 6.028}, "minus_measured": {"volume": 0.13, "a": 0.197, "b": -0.156, "c": 0.112}, "volume_above_measured_percent": 0.9}, {"method": "HSE06+D3", "program": "our DFT code", "values": {"volume": 14.35, "a": 5.547, "b": 3.513, "c": 5.891}, "minus_measured": {"volume": -0.44, "a": -0.03, "b": -0.074, "c": -0.025}, "volume_above_measured_percent": -3.0, "vCPU_hours": 1.5, "longest_run": "Our DFT code, HSE06+D3 relaxation (8 atoms, 108 k-points, 6 steps): 2.3 min on 16 vCPUs (Intel Xeon)"}, {"method": "HSEsol", "program": "our DFT code", "values": {"volume": 14.66, "a": 5.585, "b": 3.549, "c": 5.917}, "minus_measured": {"volume": -0.13, "a": 0.008, "b": -0.038, "c": 0.001}, "volume_above_measured_percent": -0.9, "vCPU_hours": 1.9, "longest_run": "Our DFT code, HSEsol relaxation (8 atoms, 108 k-points, 6 steps): 3.5 min on 16 vCPUs (Intel Xeon)"}, {"method": "PBE0", "program": "our DFT code", "values": {"volume": 14.93, "a": 5.62, "b": 3.569, "c": 5.954}, "minus_measured": {"volume": 0.14, "a": 0.043, "b": -0.018, "c": 0.038}, "volume_above_measured_percent": 0.9, "vCPU_hours": 1.5, "longest_run": "Our DFT code, PBE0 relaxation (8 atoms, 108 k-points, 4 steps): 1.8 min on 16 vCPUs (Intel Xeon)"}, {"method": "r²SCAN0", "program": "our DFT code", "values": {"volume": 14.76, "a": 5.6, "b": 3.555, "c": 5.932}, "minus_measured": {"volume": -0.03, "a": 0.023, "b": -0.032, "c": 0.016}, "volume_above_measured_percent": -0.2, "vCPU_hours": 1.9, "longest_run": "Our DFT code, r²SCAN0 relaxation (8 atoms, 108 k-points, 5 steps): 2.7 min on 16 vCPUs (Intel Xeon)"}, {"method": "r²SCANh", "program": "our DFT code", "values": {"volume": 14.95, "a": 5.62, "b": 3.572, "c": 5.957}, "minus_measured": {"volume": 0.16, "a": 0.043, "b": -0.015, "c": 0.041}, "volume_above_measured_percent": 1.1, "vCPU_hours": 1.5, "longest_run": "Our DFT code, r²SCANh relaxation (8 atoms, 108 k-points, 4 steps): 1.9 min on 16 vCPUs (Intel Xeon)"}]}}